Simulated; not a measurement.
{"formula": "Ag2SO4", "space_group": "Fddd", "property": "formation and cohesive energy", "units": {"formation energy": "eV per atom", "cohesive energy": "eV per atom"}, "notes": ["A measured enthalpy of formation is usually for about 298 K, and from the elements in their standard states. It includes zero-point motion and the heat that the compound and its elements take up from 0 K, which a calculated formation energy leaves out.", "The measured volume is a single paper's, mostly at room temperature, and other papers' can differ from it by 1 or 2%.", "The starting structure is a measured one from the Crystallography Open Database, with 14 atoms in the primitive cell.", "A method without structure_from relaxed the crystal itself. Its time sums all of its runs on this crystal, with any search of magnetic orders. A method with structure_from starts from that ground state, whose runs its time leaves out, and so does one with relaxed_again_from, which then relaxes the crystal by its own method. Runs on elements and free atoms, which many crystals share, are mostly left out too. Machines differ, so like runs' times can differ severalfold. K-points are counted before symmetry."], "measured": [{"quantity": "enthalpy of formation", "value": -1.06, "conditions": "at 298 K, taken here to be of the form with space group Fddd", "source": "quoted by the CRC Handbook of Chemistry and Physics, 2000"}, {"quantity": "cohesive energy", "value": 3.79, "conditions": "as an enthalpy, which we made from the first enthalpy of formation above and the elements' measured enthalpies of atomisation at 298 K", "source": "for the elements, Cox et al., CODATA Key Values for Thermodynamics, 1989", "remark": "Vibrations, and the free atoms' spin–orbit coupling, usually put such a value below the cohesive energy that is calculated without them, most of all with light or with heavy elements."}], "calculated": {"learned potentials": [{"method": "MACE-MPA-0 (a learned potential that was trained on PBE), at its own relaxed structure and not DFT's", "program": "UPET 0.3.1; MACE 0.3.16; ASE 3.30", "values": {"formation energy": -0.812}, "minus_measured": {"formation energy": 0.248}, "vCPU_hours": 0.75, "longest_run": "The learned potentials MACE-MPA-0, PET-MAD, PET-OMat and PET-OMATPES, relaxation in each (32 atoms): 1.9 min on 4 vCPUs (AMD EPYC)", "time_is_shared_with": ["PET-MAD", "PET-OMATPES", "PET-OMat"]}, {"method": "PET-MAD (a learned potential that was trained on r²SCAN), at its own relaxed structure and not DFT's", "program": "UPET 0.3.1; MACE 0.3.16; ASE 3.30", "values": {"formation energy": -0.984}, "minus_measured": {"formation energy": 0.076}, "vCPU_hours": 0.75, "longest_run": "The learned potentials MACE-MPA-0, PET-MAD, PET-OMat and PET-OMATPES, relaxation in each (32 atoms): 1.9 min on 4 vCPUs (AMD EPYC)", "time_is_shared_with": ["PET-OMATPES", "PET-OMat", "MACE-MPA-0"]}, {"method": "PET-OMat (a learned potential that was trained on PBE), at its own relaxed structure and not DFT's", "program": "UPET 0.3.1; MACE 0.3.16; ASE 3.30", "values": {"formation energy": -0.859}, "minus_measured": {"formation energy": 0.201}, "vCPU_hours": 0.75, "longest_run": "The learned potentials MACE-MPA-0, PET-MAD, PET-OMat and PET-OMATPES, relaxation in each (32 atoms): 1.9 min on 4 vCPUs (AMD EPYC)", "time_is_shared_with": ["PET-MAD", "PET-OMATPES", "MACE-MPA-0"]}, {"method": "PET-OMATPES (a learned potential that was trained on r²SCAN), at its own relaxed structure and not DFT's", "program": "UPET 0.3.1; MACE 0.3.16; ASE 3.30", "values": {"formation energy": -0.975}, "minus_measured": {"formation energy": 0.085}, "vCPU_hours": 0.75, "longest_run": "The learned potentials MACE-MPA-0, PET-MAD, PET-OMat and PET-OMATPES, relaxation in each (32 atoms): 1.9 min on 4 vCPUs (AMD EPYC)", "time_is_shared_with": ["PET-MAD", "PET-OMat", "MACE-MPA-0"]}], "the local density approximation": [{"method": "LDA", "program": "our DFT code", "notes": ["Its PAW files were made for PBE, and in tests two programs' LDA formation energies typically differed by 0.01 eV per atom, and by 0.02 in oxides."], "values": {"formation energy": -1.057}, "minus_measured": {"formation energy": 0.003}, "volume_above_measured_percent": -4.4, "vCPU_hours": 0.14, "longest_run": "Our DFT code, LDA relaxation (14 atoms, 4×4×4 k-mesh, 8 steps): 31 s on 4 vCPUs (Intel Xeon)"}], "GGAs": [{"method": "BLYP", "program": "our DFT code", "values": {"formation energy": -0.834}, "minus_measured": {"formation energy": 0.226}, "volume_above_measured_percent": 22.9, "vCPU_hours": 0.17, "longest_run": "Our DFT code, BLYP relaxation (14 atoms, 4×4×4 k-mesh, 14 steps): 49 s on 4 vCPUs (Intel Xeon)"}, {"method": "PBE", "program": "VASP 6.6.1", "values": {"formation energy": -0.835}, "minus_measured": {"formation energy": 0.225}, "volume_above_measured_percent": 10.0}, {"method": "PBE", "program": "our DFT code", "values": {"formation energy": -0.834}, "minus_measured": {"formation energy": 0.226}, "volume_above_measured_percent": 10.0, "vCPU_hours": 0.13, "longest_run": "Our DFT code, PBE relaxation (14 atoms, 4×4×4 k-mesh, 11 steps): 19 s on 4 vCPUs (Intel Xeon)"}, {"method": "PBEsol", "program": "our DFT code", "values": {"formation energy": -0.877}, "minus_measured": {"formation energy": 0.183}, "volume_above_measured_percent": 1.2, "vCPU_hours": 0.16, "longest_run": "Our DFT code, PBEsol relaxation (14 atoms, 4×4×4 k-mesh, 9 steps): 34 s on 4 vCPUs (Intel Xeon)"}, {"method": "PBEsol", "program": "VASP 6.6.1", "values": {"formation energy": -0.875}, "minus_measured": {"formation energy": 0.185}, "volume_above_measured_percent": 1.1}, {"method": "revPBE", "program": "our DFT code", "values": {"formation energy": -0.74}, "minus_measured": {"formation energy": 0.32}, "volume_above_measured_percent": 29.4, "vCPU_hours": 0.18, "longest_run": "Our DFT code, revPBE relaxation (14 atoms, 4×4×4 k-mesh, 18 steps): 66 s on 4 vCPUs (Intel Xeon)"}, {"method": "RPBE", "program": "our DFT code", "values": {"formation energy": -0.751}, "minus_measured": {"formation energy": 0.309}, "volume_above_measured_percent": 37.8, "vCPU_hours": 0.18, "longest_run": "Our DFT code, RPBE relaxation (14 atoms, 4×4×4 k-mesh, 16 steps): 62 s on 4 vCPUs (Intel Xeon)"}], "GGAs with dispersion forces": [{"method": "BEEF-vdW", "program": "VASP 6.6.1", "values": {"formation energy": -0.871}, "minus_measured": {"formation energy": 0.189}, "volume_above_measured_percent": 11.5}, {"method": "optB86b-vdW", "program": "VASP 6.6.1", "values": {"formation energy": -0.9}, "minus_measured": {"formation energy": 0.16}, "volume_above_measured_percent": 2.7}, {"method": "optB88-vdW", "program": "VASP 6.6.1", "values": {"formation energy": -0.929}, "minus_measured": {"formation energy": 0.131}, "volume_above_measured_percent": 4.1}, {"method": "PBE+D3", "program": "our DFT code", "values": {"formation energy": -0.846}, "minus_measured": {"formation energy": 0.214}, "volume_above_measured_percent": 3.7, "vCPU_hours": 0.14, "longest_run": "Our DFT code, PBE+D3 single point (14 atoms, 4×4×4 k-mesh, spin-polarised): 21 s on 4 vCPUs (Intel Xeon)"}, {"method": "rev-vdW-DF2", "program": "VASP 6.6.1", "values": {"formation energy": -0.893}, "minus_measured": {"formation energy": 0.167}, "volume_above_measured_percent": 3.4}, {"method": "revPBE+D3", "program": "our DFT code", "values": {"formation energy": -0.763}, "minus_measured": {"formation energy": 0.297}, "volume_above_measured_percent": 4.3, "vCPU_hours": 0.14, "longest_run": "Our DFT code, revPBE+D3 relaxation (14 atoms, 4×4×4 k-mesh, 8 steps): 34 s on 4 vCPUs (Intel Xeon)"}, {"method": "rVV10", "program": "VASP 6.6.1", "values": {"formation energy": -0.911}, "minus_measured": {"formation energy": 0.149}, "volume_above_measured_percent": 4.9}, {"method": "vdW-DF-cx", "program": "VASP 6.6.1", "values": {"formation energy": -0.858}, "minus_measured": {"formation energy": 0.202}, "volume_above_measured_percent": 1.3}, {"method": "vdW-DF2", "program": "VASP 6.6.1", "values": {"formation energy": -0.93}, "minus_measured": {"formation energy": 0.13}, "volume_above_measured_percent": 12.8}, {"method": "vdW-DF3-opt2", "program": "VASP 6.6.1", "values": {"formation energy": -0.918}, "minus_measured": {"formation energy": 0.142}, "volume_above_measured_percent": 2.5}, {"method": "BEEF-vdW, with its ensemble's spread", "program": "VASP 6.6.1", "relaxed_again_from": "r²SCAN", "uncertainty_of_the_calculation": {"formation energy": 0.15}, "values": {"formation energy": -0.871}, "minus_measured": {"formation energy": 0.189}}], "meta-GGAs": [{"method": "LAK", "program": "VASP 6.6.1", "values": {"formation energy": -1.14}, "minus_measured": {"formation energy": -0.08}, "volume_above_measured_percent": 5.2}, {"method": "MS2", "program": "VASP 6.6.1", "values": {"formation energy": -0.814}, "minus_measured": {"formation energy": 0.246}, "volume_above_measured_percent": 2.1}, {"method": "revTPSS", "program": "VASP 6.6.1", "notes": ["In our tests this functional took one or more elements, which it isn't run on, to energies that seem too low by over 0.1 eV per atom. A compound could do the same."], "values": {"formation energy": -0.754}, "minus_measured": {"formation energy": 0.306}, "volume_above_measured_percent": 2.9}, {"method": "r²SCAN", "program": "our DFT code", "values": {"formation energy": -0.986, "cohesive energy": 3.85}, "minus_measured": {"formation energy": 0.074, "cohesive energy": 0.06}, "volume_above_measured_percent": 2.1, "vCPU_hours": 0.069, "longest_run": "Our DFT code, r²SCAN relaxation (14 atoms, 4×4×4 k-mesh, 8 steps): 25 s on 4 vCPUs (AMD EPYC)"}, {"method": "r²SCAN", "program": "VASP 6.6.1", "values": {"formation energy": -0.986, "cohesive energy": 3.83}, "minus_measured": {"formation energy": 0.074, "cohesive energy": 0.04}, "volume_above_measured_percent": 1.8}, {"method": "r²SCAN", "program": "ABINIT 10.8.3", "notes": ["With this program's PAW files, the formation energies of some oxides, nitrides and fluorides lay 0.04 to 0.07 eV per atom from another program's in tests."], "values": {"formation energy": -0.956}, "minus_measured": {"formation energy": 0.104}, "volume_above_measured_percent": 2.1}, {"method": "r²SCAN+D3", "program": "our DFT code", "values": {"formation energy": -0.994}, "minus_measured": {"formation energy": 0.066}, "volume_above_measured_percent": 0.3, "vCPU_hours": 0.11, "longest_run": "Our DFT code, r²SCAN+D3 single point (14 atoms, 240 k-points): 27 s on 4 vCPUs (Intel Xeon)"}, {"method": "r²SCAN+D4", "program": "our DFT code", "values": {"formation energy": -1.014}, "minus_measured": {"formation energy": 0.046}, "volume_above_measured_percent": 0.5, "vCPU_hours": 0.1, "longest_run": "Our DFT code, r²SCAN+D4 relaxation (14 atoms, 4×4×4 k-mesh, 8 steps): 20 s on 4 vCPUs (Intel Xeon)"}, {"method": "r²SCAN+rVV10", "program": "our DFT code", "values": {"formation energy": -1.013, "cohesive energy": 3.99}, "minus_measured": {"formation energy": 0.047, "cohesive energy": 0.2}, "volume_above_measured_percent": -0.2, "vCPU_hours": 0.13, "longest_run": "Our DFT code, r²SCAN+rVV10 single point (14 atoms, 240 k-points): 29 s on 4 vCPUs (Intel Xeon)"}, {"method": "SCAN", "program": "VASP 6.6.1", "values": {"formation energy": -0.993}, "minus_measured": {"formation energy": 0.067}, "volume_above_measured_percent": 1.1}], "hybrid functionals": [{"method": "B3LYP", "program": "our DFT code", "values": {"formation energy": -0.958}, "minus_measured": {"formation energy": 0.102}, "volume_above_measured_percent": 10.7, "vCPU_hours": 0.49, "longest_run": "Our DFT code, B3LYP relaxation (14 atoms, 45 k-points, 8 steps): 47 s on 16 vCPUs (AMD EPYC)"}, {"method": "HSE06", "program": "our DFT code", "values": {"formation energy": -0.947}, "minus_measured": {"formation energy": 0.113}, "volume_above_measured_percent": 6.0, "vCPU_hours": 0.54, "longest_run": "Our DFT code, HSE06 relaxation (14 atoms, 45 k-points, 8 steps): 69 s on 16 vCPUs (Intel Xeon)"}, {"method": "HSE06", "program": "VASP 6.6.1", "values": {"formation energy": -0.95}, "minus_measured": {"formation energy": 0.11}, "volume_above_measured_percent": 5.9}, {"method": "HSE06+D3", "program": "our DFT code", "values": {"formation energy": -0.934}, "minus_measured": {"formation energy": 0.126}, "volume_above_measured_percent": 0.9, "vCPU_hours": 0.39, "longest_run": "Our DFT code, HSE06+D3 relaxation (14 atoms, 45 k-points, 7 steps): 35 s on 16 vCPUs (AMD EPYC)"}, {"method": "HSEsol", "program": "our DFT code", "values": {"formation energy": -0.981}, "minus_measured": {"formation energy": 0.079}, "volume_above_measured_percent": 0.0, "vCPU_hours": 1.9, "longest_run": "Our DFT code, HSEsol relaxation (14 atoms, 45 k-points, 6 steps): 6.3 min on 16 vCPUs (Intel Xeon)"}, {"method": "PBE0", "program": "our DFT code", "values": {"formation energy": -0.955}, "minus_measured": {"formation energy": 0.105}, "volume_above_measured_percent": 5.4, "vCPU_hours": 0.43, "longest_run": "Our DFT code, PBE0 relaxation (14 atoms, 45 k-points, 8 steps): 44 s on 16 vCPUs (AMD EPYC)"}, {"method": "r²SCAN0", "program": "our DFT code", "values": {"formation energy": -1.066}, "minus_measured": {"formation energy": -0.006}, "volume_above_measured_percent": 1.3, "vCPU_hours": 0.44, "longest_run": "Our DFT code, r²SCAN0 relaxation (14 atoms, 45 k-points, 6 steps): 43 s on 16 vCPUs (AMD EPYC)"}, {"method": "r²SCANh", "program": "our DFT code", "values": {"formation energy": -1.018}, "minus_measured": {"formation energy": 0.042}, "volume_above_measured_percent": 1.8, "vCPU_hours": 0.35, "longest_run": "Our DFT code, r²SCANh relaxation (14 atoms, 45 k-points, 5 steps): 27 s on 16 vCPUs (AMD EPYC)"}], "the RPA": [{"method": "RPA", "program": "VASP 6.6.1", "structure_from": "r²SCAN", "uncertainty_of_the_calculation": {"formation energy": 0.03, "cohesive energy": 0.06}, "notes": ["The RPA's orbitals, r²SCAN's and not PBEsol's, were chosen here partly because they matched measured energies and volumes slightly better, in tests that may have included this crystal."], "values": {"formation energy": -0.96, "cohesive energy": 3.54}, "minus_measured": {"formation energy": 0.1, "cohesive energy": -0.25}}], "quantum Monte Carlo and coupled clusters": [{"method": "diffusion Monte Carlo", "program": "QMCPACK 4.4.0; Quantum ESPRESSO 7.5", "structure_from": "r²SCAN", "uncertainty_of_the_calculation": {"cohesive energy": 0.09}, "notes": ["In our tests, compounds of Cu, Ag and Au were bound too weakly, by up to 0.6 eV for each such atom, so the cohesive energy of Ag₂SO₄ may be up to 0.17 eV per atom too low, beyond its error."], "values": {"cohesive energy": 3.78}, "minus_measured": {"cohesive energy": -0.01}}]}, "without_a_value": [{"methods": ["AM05 in VASP"], "why": "It ran, and gave no value of this that we count. Its report says: Elemental S couldn't be calculated in AM05, so there is no formation energy."}, {"methods": ["r²SCAN-L in VASP"], "why": "Our set-up doesn't run it."}, {"methods": ["OFR2 in VASP"], "why": "Our set-up doesn't run it."}, {"methods": ["AFQMC on cohesion, on r²SCAN in our DFT code"], "why": "Our set-up doesn't run it: Its cell has over 96 electrons to be walked, which is too many for the memory that a run is given here, in the larger basis that a cohesive energy needs."}]}